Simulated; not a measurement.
{"formula": "ZnAs", "space_group": "Pbca", "property": "cell", "units": {"volume": "Å³ per atom", "a": "Å", "b": "Å", "c": "Å"}, "notes": ["The measured volume is a single paper's, mostly at room temperature, and other papers' can differ from it by 1 or 2%.", "A calculated cell leaves out zero-point and thermal expansion, unless its method names them.", "The starting structure is a measured one from the Crystallography Open Database, with 16 atoms in the primitive cell.", "A method without structure_from relaxed the crystal itself. Its time sums all of its runs on this crystal, with any search of magnetic orders. A method with structure_from starts from that ground state, whose runs its time leaves out, and so does one with relaxed_again_from, which then relaxes the crystal by its own method. Runs on elements and free atoms, which many crystals share, are mostly left out too. Machines differ, so like runs' times can differ severalfold. K-points are counted before symmetry."], "measured": [{"quantity": "volume", "value": 19.49, "conditions": "at 300 K", "source": "Fischer et al., Inorganic Chemistry, 2014; COD 4340532"}, {"quantity": "a", "value": 5.673, "conditions": "at 300 K", "source": "Fischer et al., Inorganic Chemistry, 2014; COD 4340532"}, {"quantity": "b", "value": 7.275, "conditions": "at 300 K", "source": "Fischer et al., Inorganic Chemistry, 2014; COD 4340532"}, {"quantity": "c", "value": 7.557, "conditions": "at 300 K", "source": "Fischer et al., Inorganic Chemistry, 2014; COD 4340532"}], "calculated": {"the local density approximation": [{"method": "LDA", "program": "our DFT code", "values": {"volume": 18.4, "a": 5.572, "b": 7.114, "c": 7.425}, "minus_measured": {"volume": -1.09, "a": -0.101, "b": -0.161, "c": -0.132}, "volume_above_measured_percent": -5.6, "vCPU_hours": 0.16, "longest_run": "Our DFT code, LDA relaxation (16 atoms, 72 k-points, 6 steps): 19 s on 4 vCPUs (AMD EPYC)"}], "GGAs": [{"method": "AM05", "program": "VASP 6.6.1", "values": {"volume": 19.08, "a": 5.634, "b": 7.207, "c": 7.517}, "minus_measured": {"volume": -0.41, "a": -0.039, "b": -0.068, "c": -0.04}, "volume_above_measured_percent": -2.1}, {"method": "BLYP", "program": "our DFT code", "values": {"volume": 21.74, "a": 5.969, "b": 7.445, "c": 7.828}, "minus_measured": {"volume": 2.25, "a": 0.296, "b": 0.17, "c": 0.271}, "volume_above_measured_percent": 11.5, "vCPU_hours": 0.16, "longest_run": "Our DFT code, BLYP relaxation (16 atoms, 72 k-points, 8 steps): 29 s on 4 vCPUs (AMD EPYC)"}, {"method": "PBE", "program": "VASP 6.6.1", "values": {"volume": 20.13, "a": 5.754, "b": 7.323, "c": 7.643}, "minus_measured": {"volume": 0.64, "a": 0.081, "b": 0.048, "c": 0.086}, "volume_above_measured_percent": 3.3}, {"method": "PBE", "program": "our DFT code", "values": {"volume": 20.09, "a": 5.744, "b": 7.324, "c": 7.641}, "minus_measured": {"volume": 0.6, "a": 0.071, "b": 0.049, "c": 0.084}, "volume_above_measured_percent": 3.1, "vCPU_hours": 0.19, "longest_run": "Our DFT code, PBE relaxation (16 atoms, 72 k-points, 7 steps): 21 s on 4 vCPUs (AMD EPYC)"}, {"method": "PBEsol", "program": "our DFT code", "values": {"volume": 19.01, "a": 5.626, "b": 7.204, "c": 7.503}, "minus_measured": {"volume": -0.48, "a": -0.047, "b": -0.071, "c": -0.054}, "volume_above_measured_percent": -2.5, "vCPU_hours": 0.15, "longest_run": "Our DFT code, PBEsol relaxation (16 atoms, 72 k-points, 7 steps): 34 s on 4 vCPUs (AMD EPYC)"}, {"method": "PBEsol", "program": "VASP 6.6.1", "values": {"volume": 19.03, "a": 5.634, "b": 7.198, "c": 7.507}, "minus_measured": {"volume": -0.46, "a": -0.039, "b": -0.077, "c": -0.05}, "volume_above_measured_percent": -2.4}, {"method": "revPBE", "program": "our DFT code", "values": {"volume": 20.62, "a": 5.792, "b": 7.389, "c": 7.707}, "minus_measured": {"volume": 1.13, "a": 0.119, "b": 0.114, "c": 0.15}, "volume_above_measured_percent": 5.8, "vCPU_hours": 0.18, "longest_run": "Our DFT code, revPBE single point (16 atoms, 36 k-points, spin-polarised): 22 s on 4 vCPUs (AMD EPYC)"}, {"method": "RPBE", "program": "our DFT code", "values": {"volume": 20.83, "a": 5.816, "b": 7.408, "c": 7.735}, "minus_measured": {"volume": 1.34, "a": 0.143, "b": 0.133, "c": 0.178}, "volume_above_measured_percent": 6.8, "vCPU_hours": 0.2, "longest_run": "Our DFT code, RPBE relaxation (16 atoms, 72 k-points, 7 steps): 26 s on 4 vCPUs (AMD EPYC)"}], "GGAs with dispersion forces": [{"method": "BEEF-vdW", "program": "VASP 6.6.1", "values": {"volume": 20.71, "a": 5.848, "b": 7.365, "c": 7.694}, "minus_measured": {"volume": 1.22, "a": 0.175, "b": 0.09, "c": 0.137}, "volume_above_measured_percent": 6.2}, {"method": "optB86b-vdW", "program": "VASP 6.6.1", "values": {"volume": 19.57, "a": 5.705, "b": 7.26, "c": 7.558}, "minus_measured": {"volume": 0.08, "a": 0.032, "b": -0.015, "c": 0.001}, "volume_above_measured_percent": 0.4}, {"method": "optB88-vdW", "program": "VASP 6.6.1", "values": {"volume": 20.07, "a": 5.78, "b": 7.291, "c": 7.619}, "minus_measured": {"volume": 0.58, "a": 0.107, "b": 0.016, "c": 0.062}, "volume_above_measured_percent": 2.9}, {"method": "PBE+D3", "program": "our DFT code", "values": {"volume": 19.14, "a": 5.648, "b": 7.221, "c": 7.509}, "minus_measured": {"volume": -0.35, "a": -0.025, "b": -0.054, "c": -0.048}, "volume_above_measured_percent": -1.8, "vCPU_hours": 0.15, "longest_run": "Our DFT code, PBE+D3 single point (16 atoms, 128 k-points): 18 s on 4 vCPUs (AMD EPYC)"}, {"method": "rev-vdW-DF2", "program": "VASP 6.6.1", "values": {"volume": 19.7, "a": 5.723, "b": 7.271, "c": 7.575}, "minus_measured": {"volume": 0.21, "a": 0.05, "b": -0.004, "c": 0.018}, "volume_above_measured_percent": 1.1}, {"method": "revPBE+D3", "program": "our DFT code", "values": {"volume": 18.72, "a": 5.605, "b": 7.181, "c": 7.442}, "minus_measured": {"volume": -0.77, "a": -0.068, "b": -0.094, "c": -0.115}, "volume_above_measured_percent": -4.0, "vCPU_hours": 0.13, "longest_run": "Our DFT code, revPBE+D3 relaxation (16 atoms, 72 k-points, 6 steps): 23 s on 4 vCPUs (AMD EPYC)"}, {"method": "rVV10", "program": "VASP 6.6.1", "values": {"volume": 20.64, "a": 5.856, "b": 7.341, "c": 7.68}, "minus_measured": {"volume": 1.15, "a": 0.183, "b": 0.066, "c": 0.123}, "volume_above_measured_percent": 5.9}, {"method": "vdW-DF-cx", "program": "VASP 6.6.1", "values": {"volume": 19.2, "a": 5.661, "b": 7.224, "c": 7.512}, "minus_measured": {"volume": -0.29, "a": -0.012, "b": -0.051, "c": -0.045}, "volume_above_measured_percent": -1.5}, {"method": "vdW-DF2", "program": "VASP 6.6.1", "values": {"volume": 23.62, "a": 7.206, "b": 7.252, "c": 7.231}, "minus_measured": {"volume": 4.13, "a": 1.533, "b": -0.023, "c": -0.326}, "volume_above_measured_percent": 21.1, "notes_on_the_results": {"notes": ["Its relaxed structure has space group Pa-3, to within 0.1 Å."]}}, {"method": "vdW-DF3-opt2", "program": "VASP 6.6.1", "values": {"volume": 19.62, "a": 5.716, "b": 7.261, "c": 7.565}, "minus_measured": {"volume": 0.13, "a": 0.043, "b": -0.014, "c": 0.008}, "volume_above_measured_percent": 0.7}], "meta-GGAs": [{"method": "LAK", "program": "VASP 6.6.1", "values": {"volume": 20.6, "a": 5.785, "b": 7.361, "c": 7.74}, "minus_measured": {"volume": 1.11, "a": 0.112, "b": 0.086, "c": 0.183}, "volume_above_measured_percent": 5.7}, {"method": "MS2", "program": "VASP 6.6.1", "values": {"volume": 18.87, "a": 5.617, "b": 7.175, "c": 7.491}, "minus_measured": {"volume": -0.62, "a": -0.056, "b": -0.1, "c": -0.066}, "volume_above_measured_percent": -3.2}, {"method": "OFR2", "program": "VASP 6.6.1", "values": {"volume": 19.0, "a": 5.64, "b": 7.18, "c": 7.507}, "minus_measured": {"volume": -0.49, "a": -0.033, "b": -0.095, "c": -0.05}, "volume_above_measured_percent": -2.5}, {"method": "revTPSS", "program": "VASP 6.6.1", "values": {"volume": 19.08, "a": 5.633, "b": 7.234, "c": 7.492}, "minus_measured": {"volume": -0.41, "a": -0.04, "b": -0.041, "c": -0.065}, "volume_above_measured_percent": -2.1}, {"method": "r²SCAN", "program": "our DFT code", "values": {"volume": 19.43, "a": 5.676, "b": 7.24, "c": 7.563}, "minus_measured": {"volume": -0.06, "a": 0.003, "b": -0.035, "c": 0.006}, "volume_above_measured_percent": -0.3, "vCPU_hours": 0.24, "longest_run": "Our DFT code, r²SCAN single point (16 atoms, 128 k-points): 19 s on 4 vCPUs (AMD EPYC)"}, {"method": "r²SCAN", "program": "VASP 6.6.1", "values": {"volume": 19.43, "a": 5.679, "b": 7.238, "c": 7.564}, "minus_measured": {"volume": -0.06, "a": 0.006, "b": -0.037, "c": 0.007}, "volume_above_measured_percent": -0.3}, {"method": "r²SCAN", "program": "ABINIT 10.8.3", "values": {"volume": 19.42, "a": 5.679, "b": 7.234, "c": 7.563}, "minus_measured": {"volume": -0.07, "a": 0.006, "b": -0.041, "c": 0.006}, "volume_above_measured_percent": -0.4}, {"method": "r²SCAN+D3", "program": "our DFT code", "values": {"volume": 19.02, "a": 5.634, "b": 7.196, "c": 7.509}, "minus_measured": {"volume": -0.47, "a": -0.039, "b": -0.079, "c": -0.048}, "volume_above_measured_percent": -2.4, "vCPU_hours": 0.45, "longest_run": "Our DFT code, r²SCAN+D3 single point with band energies (16 atoms, 72 k-points, bands at 104 k-points): 38 s on 16 vCPUs (Intel Xeon)"}, {"method": "r²SCAN+D4", "program": "our DFT code", "values": {"volume": 19.16, "a": 5.648, "b": 7.212, "c": 7.527}, "minus_measured": {"volume": -0.33, "a": -0.025, "b": -0.063, "c": -0.03}, "volume_above_measured_percent": -1.7, "vCPU_hours": 0.24, "longest_run": "Our DFT code, r²SCAN+D4 single point (16 atoms, 36 k-points, spin-polarised): 14 s on 4 vCPUs (AMD EPYC)"}, {"method": "r²SCAN+rVV10", "program": "our DFT code", "values": {"volume": 19.15, "a": 5.649, "b": 7.212, "c": 7.523}, "minus_measured": {"volume": -0.34, "a": -0.024, "b": -0.063, "c": -0.034}, "volume_above_measured_percent": -1.7, "vCPU_hours": 0.3, "H100_GPU_hours": 0.00083, "longest_run": "Our DFT code, r²SCAN+rVV10 single point (16 atoms, 128 k-points): 67 s on 4 vCPUs (AMD EPYC 7R43)"}, {"method": "r²SCAN-L", "program": "VASP 6.6.1", "values": {"volume": 19.58, "a": 5.717, "b": 7.24, "c": 7.57}, "minus_measured": {"volume": 0.09, "a": 0.044, "b": -0.035, "c": 0.013}, "volume_above_measured_percent": 0.4}, {"method": "SCAN", "program": "VASP 6.6.1", "values": {"volume": 19.18, "a": 5.656, "b": 7.2, "c": 7.534}, "minus_measured": {"volume": -0.31, "a": -0.017, "b": -0.075, "c": -0.023}, "volume_above_measured_percent": -1.6}], "hybrid functionals": [{"method": "B3LYP", "program": "our DFT code", "values": {"volume": 20.86, "a": 5.842, "b": 7.38, "c": 7.74}, "minus_measured": {"volume": 1.37, "a": 0.169, "b": 0.105, "c": 0.183}, "volume_above_measured_percent": 7.0, "vCPU_hours": 1.9, "longest_run": "Our DFT code, B3LYP relaxation (16 atoms, 36 k-points, 8 steps): 3.1 min on 16 vCPUs (AMD EPYC)"}, {"method": "HSE06", "program": "our DFT code", "values": {"volume": 19.68, "a": 5.673, "b": 7.305, "c": 7.6}, "minus_measured": {"volume": 0.19, "a": 0.0, "b": 0.03, "c": 0.043}, "volume_above_measured_percent": 1.0, "vCPU_hours": 0.91, "longest_run": "Our DFT code, HSE06 relaxation (16 atoms, 36 k-points, 5 steps): 87 s on 16 vCPUs (AMD EPYC)"}, {"method": "HSE06", "program": "VASP 6.6.1", "values": {"volume": 19.55, "a": 5.658, "b": 7.293, "c": 7.583}, "minus_measured": {"volume": 0.06, "a": -0.015, "b": 0.018, "c": 0.026}, "volume_above_measured_percent": 0.3}, {"method": "HSE06+D3", "program": "our DFT code", "values": {"volume": 18.68, "a": 5.574, "b": 7.188, "c": 7.461}, "minus_measured": {"volume": -0.81, "a": -0.099, "b": -0.087, "c": -0.096}, "volume_above_measured_percent": -4.2, "vCPU_hours": 1.6, "longest_run": "Our DFT code, HSE06+D3 relaxation (16 atoms, 36 k-points, 6 steps): 3.7 min on 16 vCPUs (Intel Xeon)"}, {"method": "HSEsol", "program": "our DFT code", "values": {"volume": 19.01, "a": 5.609, "b": 7.218, "c": 7.514}, "minus_measured": {"volume": -0.48, "a": -0.064, "b": -0.057, "c": -0.043}, "volume_above_measured_percent": -2.5, "vCPU_hours": 4.4, "longest_run": "Our DFT code, HSEsol relaxation (16 atoms, 36 k-points, 5 steps): 9.4 min on 16 vCPUs (Intel Xeon)"}, {"method": "PBE0", "program": "our DFT code", "values": {"volume": 19.63, "a": 5.669, "b": 7.296, "c": 7.593}, "minus_measured": {"volume": 0.14, "a": -0.004, "b": 0.021, "c": 0.036}, "volume_above_measured_percent": 0.7, "vCPU_hours": 1.5, "longest_run": "Our DFT code, PBE0 relaxation (16 atoms, 36 k-points, 5 steps): 2.0 min on 16 vCPUs (AMD EPYC)"}, {"method": "r²SCAN0", "program": "our DFT code", "values": {"volume": 19.33, "a": 5.644, "b": 7.25, "c": 7.557}, "minus_measured": {"volume": -0.16, "a": -0.029, "b": -0.025, "c": 0.0}, "volume_above_measured_percent": -0.8, "vCPU_hours": 1.3, "longest_run": "Our DFT code, r²SCAN0 relaxation (16 atoms, 36 k-points, 5 steps): 1.9 min on 16 vCPUs (Intel Xeon)"}, {"method": "r²SCANh", "program": "our DFT code", "values": {"volume": 19.38, "a": 5.66, "b": 7.246, "c": 7.56}, "minus_measured": {"volume": -0.11, "a": -0.013, "b": -0.029, "c": 0.003}, "volume_above_measured_percent": -0.6, "vCPU_hours": 0.95, "longest_run": "Our DFT code, r²SCANh single point with band energies (16 atoms, 54 k-points, bands at 7 k-points): 82 s on 16 vCPUs (AMD EPYC)"}]}}